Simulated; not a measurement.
{"formula": "KBaB5O9", "space_group": "P2_1/c", "property": "cell", "units": {"volume": "Å³ per atom", "a": "Å", "b": "Å", "c": "Å", "β": "degrees"}, "notes": ["The measured volume is a single paper's, mostly at room temperature, and other papers' can differ from it by 1 or 2%.", "A calculated cell leaves out zero-point and thermal expansion, unless its method names them.", "The starting structure is a measured one from the Crystallography Open Database, with 64 atoms in the primitive cell.", "The measured cell has been carried to the calculated one's setting, which needn't be its paper's.", "A method without structure_from relaxed the crystal itself. Its time sums all of its runs on this crystal, with any search of magnetic orders. A method with structure_from starts from that ground state, whose runs its time leaves out, and so does one with relaxed_again_from, which then relaxes the crystal by its own method. Runs on elements and free atoms, which many crystals share, are mostly left out too. Machines differ, so like runs' times can differ severalfold. K-points are counted before symmetry."], "measured": [{"quantity": "volume", "value": 12.29, "conditions": "at an unlisted temperature", "source": "Mutailipu et al., Inorganic Chemistry, 2016; COD 4348978"}, {"quantity": "a", "value": 6.668, "conditions": "at an unlisted temperature", "source": "Mutailipu et al., Inorganic Chemistry, 2016; COD 4348978"}, {"quantity": "b", "value": 14.511, "conditions": "at an unlisted temperature", "source": "Mutailipu et al., Inorganic Chemistry, 2016; COD 4348978"}, {"quantity": "c", "value": 8.419, "conditions": "at an unlisted temperature", "source": "Mutailipu et al., Inorganic Chemistry, 2016; COD 4348978"}, {"quantity": "β", "value": 105.09, "conditions": "at an unlisted temperature", "source": "Mutailipu et al., Inorganic Chemistry, 2016; COD 4348978"}], "calculated": {"the local density approximation": [{"method": "LDA", "program": "our DFT code", "values": {"volume": 11.76, "a": 6.604, "b": 14.234, "c": 8.278, "β": 104.71}, "minus_measured": {"volume": -0.53, "a": -0.064, "b": -0.277, "c": -0.141, "β": -0.38}, "volume_above_measured_percent": -4.3, "vCPU_hours": 0.63, "longest_run": "Our DFT code, LDA single point (64 atoms, 12 k-points, spin-polarised): 39 s on 16 vCPUs (Intel Xeon)"}], "GGAs": [{"method": "AM05", "program": "VASP 6.6.1", "values": {"volume": 12.74, "a": 6.699, "b": 14.599, "c": 8.612, "β": 104.47}, "minus_measured": {"volume": 0.45, "a": 0.031, "b": 0.088, "c": 0.193, "β": -0.62}, "volume_above_measured_percent": 3.7}, {"method": "BLYP", "program": "our DFT code", "values": {"volume": 13.43, "a": 6.804, "b": 14.853, "c": 8.784, "β": 104.45}, "minus_measured": {"volume": 1.14, "a": 0.136, "b": 0.342, "c": 0.365, "β": -0.64}, "volume_above_measured_percent": 9.3, "vCPU_hours": 0.94, "longest_run": "Our DFT code, BLYP single point (64 atoms, 48 k-points): 78 s on 16 vCPUs (Intel Xeon)"}, {"method": "PBE", "program": "VASP 6.6.1", "values": {"volume": 12.98, "a": 6.746, "b": 14.705, "c": 8.652, "β": 104.51}, "minus_measured": {"volume": 0.69, "a": 0.078, "b": 0.194, "c": 0.233, "β": -0.58}, "volume_above_measured_percent": 5.6}, {"method": "PBE", "program": "our DFT code", "values": {"volume": 13.0, "a": 6.746, "b": 14.71, "c": 8.661, "β": 104.46}, "minus_measured": {"volume": 0.71, "a": 0.078, "b": 0.199, "c": 0.242, "β": -0.63}, "volume_above_measured_percent": 5.8, "vCPU_hours": 1.2, "longest_run": "Our DFT code, PBE single point (64 atoms, 48 k-points): 1.7 min on 16 vCPUs (Intel Xeon)"}, {"method": "PBEsol", "program": "our DFT code", "values": {"volume": 12.43, "a": 6.676, "b": 14.493, "c": 8.495, "β": 104.61}, "minus_measured": {"volume": 0.14, "a": 0.008, "b": -0.018, "c": 0.076, "β": -0.48}, "volume_above_measured_percent": 1.1, "vCPU_hours": 0.72, "longest_run": "Our DFT code, PBEsol single point with band energies (64 atoms, 12 k-points, bands at 47 k-points): 70 s on 16 vCPUs (Intel Xeon)"}, {"method": "PBEsol", "program": "VASP 6.6.1", "values": {"volume": 12.42, "a": 6.677, "b": 14.488, "c": 8.495, "β": 104.62}, "minus_measured": {"volume": 0.13, "a": 0.009, "b": -0.023, "c": 0.076, "β": -0.47}, "volume_above_measured_percent": 1.1}, {"method": "revPBE", "program": "our DFT code", "values": {"volume": 13.56, "a": 6.801, "b": 14.902, "c": 8.833, "β": 104.17}, "minus_measured": {"volume": 1.27, "a": 0.133, "b": 0.391, "c": 0.414, "β": -0.92}, "volume_above_measured_percent": 10.4, "vCPU_hours": 0.63, "longest_run": "Our DFT code, revPBE single point (64 atoms, 48 k-points): 57 s on 16 vCPUs (Intel Xeon)"}, {"method": "RPBE", "program": "our DFT code", "values": {"volume": 13.68, "a": 6.817, "b": 14.962, "c": 8.853, "β": 104.17}, "minus_measured": {"volume": 1.39, "a": 0.149, "b": 0.451, "c": 0.434, "β": -0.92}, "volume_above_measured_percent": 11.3, "vCPU_hours": 0.59, "longest_run": "Our DFT code, RPBE single point with band energies (64 atoms, 12 k-points, bands at 20 k-points): 41 s on 16 vCPUs (AMD EPYC)"}], "GGAs with dispersion forces": [{"method": "BEEF-vdW", "program": "VASP 6.6.1", "values": {"volume": 12.98, "a": 6.767, "b": 14.767, "c": 8.592, "β": 104.65}, "minus_measured": {"volume": 0.69, "a": 0.099, "b": 0.256, "c": 0.173, "β": -0.44}, "volume_above_measured_percent": 5.6}, {"method": "optB86b-vdW", "program": "VASP 6.6.1", "values": {"volume": 12.29, "a": 6.7, "b": 14.465, "c": 8.391, "β": 104.66}, "minus_measured": {"volume": 0.0, "a": 0.032, "b": -0.046, "c": -0.028, "β": -0.43}, "volume_above_measured_percent": 0.0}, {"method": "optB88-vdW", "program": "VASP 6.6.1", "values": {"volume": 12.32, "a": 6.71, "b": 14.485, "c": 8.393, "β": 104.8}, "minus_measured": {"volume": 0.03, "a": 0.042, "b": -0.026, "c": -0.026, "β": -0.29}, "volume_above_measured_percent": 0.3}, {"method": "PBE+D3", "program": "our DFT code", "values": {"volume": 12.48, "a": 6.712, "b": 14.548, "c": 8.46, "β": 104.74}, "minus_measured": {"volume": 0.19, "a": 0.044, "b": 0.037, "c": 0.041, "β": -0.35}, "volume_above_measured_percent": 1.6, "vCPU_hours": 0.92, "longest_run": "Our DFT code, PBE+D3 single point with band energies (64 atoms, 12 k-points, bands at 47 k-points): 89 s on 16 vCPUs (Intel Xeon)"}, {"method": "rev-vdW-DF2", "program": "VASP 6.6.1", "values": {"volume": 12.36, "a": 6.703, "b": 14.497, "c": 8.412, "β": 104.67}, "minus_measured": {"volume": 0.07, "a": 0.035, "b": -0.014, "c": -0.007, "β": -0.42}, "volume_above_measured_percent": 0.5}, {"method": "revPBE+D3", "program": "our DFT code", "values": {"volume": 12.56, "a": 6.735, "b": 14.586, "c": 8.461, "β": 104.69}, "minus_measured": {"volume": 0.27, "a": 0.067, "b": 0.075, "c": 0.042, "β": -0.4}, "volume_above_measured_percent": 2.2, "vCPU_hours": 0.75, "longest_run": "Our DFT code, revPBE+D3 single point (64 atoms, 12 k-points, spin-polarised): 48 s on 16 vCPUs (Intel Xeon)"}, {"method": "rVV10", "program": "VASP 6.6.1", "values": {"volume": 12.44, "a": 6.731, "b": 14.524, "c": 8.424, "β": 104.76}, "minus_measured": {"volume": 0.15, "a": 0.063, "b": 0.013, "c": 0.005, "β": -0.33}, "volume_above_measured_percent": 1.3}, {"method": "vdW-DF-cx", "program": "VASP 6.6.1", "values": {"volume": 12.33, "a": 6.697, "b": 14.48, "c": 8.414, "β": 104.73}, "minus_measured": {"volume": 0.04, "a": 0.029, "b": -0.031, "c": -0.005, "β": -0.36}, "volume_above_measured_percent": 0.3}, {"method": "vdW-DF2", "program": "VASP 6.6.1", "values": {"volume": 12.95, "a": 6.801, "b": 14.737, "c": 8.554, "β": 104.84}, "minus_measured": {"volume": 0.66, "a": 0.133, "b": 0.226, "c": 0.135, "β": -0.25}, "volume_above_measured_percent": 5.4}, {"method": "vdW-DF3-opt2", "program": "VASP 6.6.1", "values": {"volume": 12.24, "a": 6.689, "b": 14.449, "c": 8.378, "β": 104.67}, "minus_measured": {"volume": -0.05, "a": 0.021, "b": -0.062, "c": -0.041, "β": -0.42}, "volume_above_measured_percent": -0.4}], "meta-GGAs": [{"method": "LAK", "program": "VASP 6.6.1", "values": {"volume": 12.44, "a": 6.708, "b": 14.52, "c": 8.445, "β": 104.54}, "minus_measured": {"volume": 0.15, "a": 0.04, "b": 0.009, "c": 0.026, "β": -0.55}, "volume_above_measured_percent": 1.2}, {"method": "MS2", "program": "VASP 6.6.1", "values": {"volume": 12.49, "a": 6.674, "b": 14.533, "c": 8.511, "β": 104.37}, "minus_measured": {"volume": 0.2, "a": 0.006, "b": 0.022, "c": 0.092, "β": -0.72}, "volume_above_measured_percent": 1.7}, {"method": "revTPSS", "program": "VASP 6.6.1", "values": {"volume": 12.8, "a": 6.711, "b": 14.63, "c": 8.617, "β": 104.41}, "minus_measured": {"volume": 0.51, "a": 0.043, "b": 0.119, "c": 0.198, "β": -0.68}, "volume_above_measured_percent": 4.2}, {"method": "r²SCAN", "program": "our DFT code", "values": {"volume": 12.46, "a": 6.69, "b": 14.509, "c": 8.482, "β": 104.49}, "minus_measured": {"volume": 0.17, "a": 0.022, "b": -0.002, "c": 0.063, "β": -0.6}, "volume_above_measured_percent": 1.4, "vCPU_hours": 1.3, "longest_run": "Our DFT code, r²SCAN single point with band energies (64 atoms, 12 k-points, bands at 47 k-points): 2.4 min on 16 vCPUs (Intel Xeon)"}, {"method": "r²SCAN", "program": "VASP 6.6.1", "values": {"volume": 12.45, "a": 6.69, "b": 14.509, "c": 8.478, "β": 104.56}, "minus_measured": {"volume": 0.16, "a": 0.022, "b": -0.002, "c": 0.059, "β": -0.53}, "volume_above_measured_percent": 1.3}, {"method": "r²SCAN", "program": "ABINIT 10.8.3", "values": {"volume": 12.55, "a": 6.704, "b": 14.549, "c": 8.502, "β": 104.43}, "minus_measured": {"volume": 0.26, "a": 0.036, "b": 0.038, "c": 0.083, "β": -0.66}, "volume_above_measured_percent": 2.1}, {"method": "r²SCAN+D3", "program": "our DFT code", "values": {"volume": 12.21, "a": 6.673, "b": 14.421, "c": 8.39, "β": 104.53}, "minus_measured": {"volume": -0.08, "a": 0.005, "b": -0.09, "c": -0.029, "β": -0.56}, "volume_above_measured_percent": -0.6, "vCPU_hours": 0.89, "longest_run": "Our DFT code, r²SCAN+D3 single point with band energies (64 atoms, 12 k-points, bands at 47 k-points): 74 s on 16 vCPUs (Intel Xeon)"}, {"method": "r²SCAN+D4", "program": "our DFT code", "values": {"volume": 12.27, "a": 6.677, "b": 14.451, "c": 8.408, "β": 104.55}, "minus_measured": {"volume": -0.02, "a": 0.009, "b": -0.06, "c": -0.011, "β": -0.54}, "volume_above_measured_percent": -0.2, "vCPU_hours": 1.0, "longest_run": "Our DFT code, r²SCAN+D4 relaxation (64 atoms, 12 k-points, 7 steps): 71 s on 16 vCPUs (Intel Xeon)"}, {"method": "r²SCAN+rVV10", "program": "our DFT code", "values": {"volume": 12.13, "a": 6.669, "b": 14.378, "c": 8.363, "β": 104.54}, "minus_measured": {"volume": -0.16, "a": 0.001, "b": -0.133, "c": -0.056, "β": -0.55}, "volume_above_measured_percent": -1.3, "vCPU_hours": 1.1, "longest_run": "Our DFT code, r²SCAN+rVV10 single point (64 atoms, 60 k-points): 66 s on 16 vCPUs (Intel Xeon)"}, {"method": "SCAN", "program": "VASP 6.6.1", "values": {"volume": 12.37, "a": 6.676, "b": 14.469, "c": 8.468, "β": 104.6}, "minus_measured": {"volume": 0.08, "a": 0.008, "b": -0.042, "c": 0.049, "β": -0.49}, "volume_above_measured_percent": 0.6}], "hybrid functionals": [{"method": "B3LYP", "program": "our DFT code", "values": {"volume": 13.01, "a": 6.741, "b": 14.709, "c": 8.678, "β": 104.52}, "minus_measured": {"volume": 0.72, "a": 0.073, "b": 0.198, "c": 0.259, "β": -0.57}, "volume_above_measured_percent": 5.9, "vCPU_hours": 2.1, "longest_run": "Our DFT code, r²SCAN single point (64 atoms, 12 k-points, spin-polarised): 68 s on 16 vCPUs (Intel Xeon)"}, {"method": "HSE06", "program": "our DFT code", "values": {"volume": 12.68, "a": 6.691, "b": 14.591, "c": 8.587, "β": 104.53}, "minus_measured": {"volume": 0.39, "a": 0.023, "b": 0.08, "c": 0.168, "β": -0.56}, "volume_above_measured_percent": 3.2, "vCPU_hours": 2.4, "longest_run": "Our DFT code, r²SCAN single point with band energies (64 atoms, 12 k-points, bands at 47 k-points): 1.8 min on 16 vCPUs (Intel Xeon)"}, {"method": "HSE06", "program": "VASP 6.6.1", "values": {"volume": 12.66, "a": 6.69, "b": 14.581, "c": 8.584, "β": 104.56}, "minus_measured": {"volume": 0.37, "a": 0.022, "b": 0.07, "c": 0.165, "β": -0.53}, "volume_above_measured_percent": 3.0}, {"method": "HSE06+D3", "program": "our DFT code", "values": {"volume": 12.1, "a": 6.654, "b": 14.404, "c": 8.361, "β": 104.84}, "minus_measured": {"volume": -0.19, "a": -0.014, "b": -0.107, "c": -0.058, "β": -0.25}, "volume_above_measured_percent": -1.5, "vCPU_hours": 3.1, "longest_run": "Our DFT code, HSE06+D3 relaxation (64 atoms, 6 k-points, 7 steps): 5.2 min on 16 vCPUs (Intel Xeon)"}, {"method": "HSEsol", "program": "our DFT code", "values": {"volume": 12.26, "a": 6.642, "b": 14.431, "c": 8.46, "β": 104.62}, "minus_measured": {"volume": -0.03, "a": -0.026, "b": -0.08, "c": 0.041, "β": -0.47}, "volume_above_measured_percent": -0.2, "vCPU_hours": 7.8, "longest_run": "Our DFT code, HSEsol relaxation (64 atoms, 6 k-points, 8 steps): 10 min on 32 vCPUs (AMD EPYC)"}, {"method": "PBE0", "program": "our DFT code", "values": {"volume": 12.67, "a": 6.69, "b": 14.586, "c": 8.584, "β": 104.54}, "minus_measured": {"volume": 0.38, "a": 0.022, "b": 0.075, "c": 0.165, "β": -0.55}, "volume_above_measured_percent": 3.1, "vCPU_hours": 2.6, "longest_run": "Our DFT code, PBE0 relaxation (64 atoms, 6 k-points, 8 steps): 2.0 min on 32 vCPUs (AMD EPYC)"}, {"method": "r²SCAN0", "program": "our DFT code", "values": {"volume": 12.33, "a": 6.661, "b": 14.465, "c": 8.459, "β": 104.56}, "minus_measured": {"volume": 0.04, "a": -0.007, "b": -0.046, "c": 0.04, "β": -0.53}, "volume_above_measured_percent": 0.3, "vCPU_hours": 2.6, "longest_run": "Our DFT code, r²SCAN single point (64 atoms, 48 k-points): 81 s on 16 vCPUs (Intel Xeon)"}, {"method": "r²SCANh", "program": "our DFT code", "values": {"volume": 12.41, "a": 6.678, "b": 14.49, "c": 8.476, "β": 104.51}, "minus_measured": {"volume": 0.12, "a": 0.01, "b": -0.021, "c": 0.057, "β": -0.58}, "volume_above_measured_percent": 1.0, "vCPU_hours": 2.0, "longest_run": "Our DFT code, r²SCAN single point (64 atoms, 12 k-points, spin-polarised): 68 s on 16 vCPUs (Intel Xeon)"}]}, "without_a_value": [{"methods": ["r²SCAN-L in VASP"], "why": "Our set-up doesn't run it."}, {"methods": ["OFR2 in VASP"], "why": "Our set-up doesn't run it."}]}